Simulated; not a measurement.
{"formula": "CsCl", "space_group": "Pm-3m", "property": "permittivity and refractive index", "units": {}, "notes": ["A static permittivity can change greatly with temperature where a phonon is soft.", "An index that is measured with visible or near-infrared light lies above its long-wavelength limit, and the more so the nearer the light is to the gap.", "The starting structure is a measured one from the Crystallography Open Database, with 2 atoms in the primitive cell.", "A method without structure_from relaxed the crystal itself. Its time sums all of its runs on this crystal, with any search of magnetic orders. A method with structure_from starts from that ground state, whose runs its time leaves out, and so does one with relaxed_again_from, which then relaxes the crystal by its own method. Runs on elements and free atoms, which many crystals share, are mostly left out too. Machines differ, so like runs' times can differ severalfold. K-points are counted before symmetry."], "measured": [{"quantity": "static permittivity", "value": 6.68, "conditions": "at 4.2 K", "source": "quoted by Li, Journal of Physical and Chemical Reference Data, 1976"}, {"quantity": "electronic permittivity", "value": 2.67, "source": "quoted by Buongiorno Nardelli et al., arXiv:cond-mat/9408044, 1994"}, {"quantity": "refractive index", "value": 1.639, "conditions": "for white light, by immersion in oils, on a powder", "source": "Swanson and Fuyat, NBS Circular 539, 1953"}], "calculated": {"the local density approximation": [{"method": "LDA", "program": "our DFT code", "structure_from": "LDA", "calculation": "the dielectric response", "qualified_as": {"refractive index": "of the electrons alone, at long wavelengths; not at the measured wavelength"}, "values": {"static permittivity": 7.33, "electronic permittivity": 3.16, "refractive index": 1.78}, "minus_measured": {"static permittivity": 0.65, "electronic permittivity": 0.49}, "vCPU_hours": 0.0067, "longest_run": "Our DFT code, LDA DFPT Γ-point phonons, permittivity and Born charges with their ground state (2 atoms, 128 k-points, 128-point k-mesh for the field's response in a reduced basis): 6 s on 4 vCPUs (Intel Xeon)"}], "GGAs": [{"method": "BLYP", "program": "our DFT code", "structure_from": "BLYP", "calculation": "the dielectric response", "qualified_as": {"refractive index": "of the electrons alone, at long wavelengths; not at the measured wavelength"}, "values": {"static permittivity": 12.7, "electronic permittivity": 2.59, "refractive index": 1.61}, "minus_measured": {"static permittivity": 6.0, "electronic permittivity": -0.08}, "vCPU_hours": 0.039, "longest_run": "Our DFT code, BLYP DFPT Γ-point phonons, permittivity and Born charges with their ground state (2 atoms, 108 k-points, 144-point k-mesh for the field's response in a reduced basis): 35 s on 4 vCPUs (Intel Xeon)"}, {"method": "PBE", "program": "our DFT code", "structure_from": "PBE", "calculation": "the dielectric response", "qualified_as": {"refractive index": "of the electrons alone, at long wavelengths; not at the measured wavelength"}, "values": {"static permittivity": 10.3, "electronic permittivity": 2.74, "refractive index": 1.66}, "minus_measured": {"static permittivity": 3.6, "electronic permittivity": 0.07}, "vCPU_hours": 0.0078, "longest_run": "Our DFT code, PBE DFPT Γ-point phonons, permittivity and Born charges with their ground state (2 atoms, 128 k-points, 128-point k-mesh for the field's response in a reduced basis): 7 s on 4 vCPUs (Intel Xeon)"}, {"method": "PBEsol", "program": "our DFT code", "structure_from": "PBEsol", "calculation": "the dielectric response", "qualified_as": {"refractive index": "of the electrons alone, at long wavelengths; not at the measured wavelength"}, "values": {"static permittivity": 8.43, "electronic permittivity": 2.98, "refractive index": 1.73}, "minus_measured": {"static permittivity": 1.75, "electronic permittivity": 0.31}, "vCPU_hours": 0.03, "longest_run": "Our DFT code, PBEsol DFPT Γ-point phonons, permittivity and Born charges with their ground state (2 atoms, 128 k-points, 128-point k-mesh for the field's response in a reduced basis): 27 s on 4 vCPUs (Intel Xeon)"}, {"method": "PBEsol", "program": "our DFT code", "structure_from": "r²SCAN+rVV10", "calculation": "the electrons' response", "qualified_as": {"electronic permittivity": "on the structure from r²SCAN+rVV10", "refractive index": "on the structure from r²SCAN+rVV10, of the electrons alone, at long wavelengths; not at the measured wavelength"}, "values": {"electronic permittivity": 2.95, "refractive index": 1.72}, "minus_measured": {"electronic permittivity": 0.28}, "vCPU_hours": 0.028, "longest_run": "Our DFT code, PBEsol DFPT permittivity and Born charges with their ground state (2 atoms, 128 k-points, 128-point k-mesh for the field's response in a reduced basis): 24 s on 4 vCPUs (Intel Xeon)"}, {"method": "revPBE", "program": "our DFT code", "structure_from": "revPBE", "calculation": "the dielectric response", "qualified_as": {"refractive index": "of the electrons alone, at long wavelengths; not at the measured wavelength"}, "values": {"static permittivity": 16.2, "electronic permittivity": 2.54, "refractive index": 1.59}, "minus_measured": {"static permittivity": 9.5, "electronic permittivity": -0.13}, "vCPU_hours": 0.01, "longest_run": "Our DFT code, revPBE DFPT Γ-point phonons, permittivity and Born charges with their ground state (2 atoms, 108 k-points, 144-point k-mesh for the field's response in a reduced basis): 9 s on 4 vCPUs (Intel Xeon)"}, {"method": "RPBE", "program": "our DFT code", "structure_from": "RPBE", "calculation": "the dielectric response", "qualified_as": {"refractive index": "of the electrons alone, at long wavelengths; not at the measured wavelength"}, "values": {"static permittivity": 17.7, "electronic permittivity": 2.49, "refractive index": 1.58}, "minus_measured": {"static permittivity": 11.0, "electronic permittivity": -0.18}, "vCPU_hours": 0.01, "longest_run": "Our DFT code, RPBE DFPT Γ-point phonons, permittivity and Born charges with their ground state (2 atoms, 108 k-points, 144-point k-mesh for the field's response in a reduced basis): 9 s on 4 vCPUs (Intel Xeon)"}], "GGAs with dispersion forces": [{"method": "PBE+D3", "program": "our DFT code", "structure_from": "PBE+D3", "calculation": "the dielectric response", "qualified_as": {"refractive index": "of the electrons alone, at long wavelengths; not at the measured wavelength"}, "values": {"static permittivity": 8.38, "electronic permittivity": 2.83, "refractive index": 1.68}, "minus_measured": {"static permittivity": 1.7, "electronic permittivity": 0.16}, "vCPU_hours": 0.0078, "longest_run": "Our DFT code, PBE+D3 DFPT Γ-point phonons, permittivity and Born charges with their ground state (2 atoms, 128 k-points, 128-point k-mesh for the field's response in a reduced basis): 7 s on 4 vCPUs (Intel Xeon)"}, {"method": "revPBE+D3", "program": "our DFT code", "structure_from": "revPBE+D3", "calculation": "the dielectric response", "qualified_as": {"refractive index": "of the electrons alone, at long wavelengths; not at the measured wavelength"}, "values": {"static permittivity": 9.17, "electronic permittivity": 2.71, "refractive index": 1.65}, "minus_measured": {"static permittivity": 2.49, "electronic permittivity": 0.04}, "vCPU_hours": 0.022, "longest_run": "Our DFT code, revPBE+D3 DFPT Γ-point phonons, permittivity and Born charges with their ground state (2 atoms, 128 k-points, 128-point k-mesh for the field's response in a reduced basis): 20 s on 4 vCPUs (Intel Xeon)"}], "meta-GGAs": [{"method": "r²SCAN", "program": "our DFT code", "structure_from": "r²SCAN+rVV10", "calculation": "the dielectric response", "qualified_as": {"refractive index": "of the electrons alone, at long wavelengths; not at the measured wavelength"}, "values": {"electronic permittivity": 2.77, "refractive index": 1.66}, "minus_measured": {"electronic permittivity": 0.1}, "vCPU_hours": 0.071, "longest_run": "Our DFT code, r²SCAN DFPT permittivity and Born charges with their ground state (2 atoms, 128 k-points, 128-point k-mesh for the field's response in a reduced basis): 45 s on 4 vCPUs (Intel Xeon)", "time_is_shared_with": ["r²SCAN+rVV10"]}, {"method": "r²SCAN", "program": "our DFT code", "structure_from": "r²SCAN", "calculation": "the dielectric response", "qualified_as": {"refractive index": "of the electrons alone, at long wavelengths; not at the measured wavelength"}, "values": {"static permittivity": 7.43, "electronic permittivity": 2.7, "refractive index": 1.64}, "minus_measured": {"static permittivity": 0.75, "electronic permittivity": 0.03}, "vCPU_hours": 0.044, "longest_run": "Our DFT code, r²SCAN DFPT Γ-point phonons, permittivity and Born charges with their ground state (2 atoms, 128 k-points, 128-point k-mesh for the field's response in a reduced basis): 40 s on 4 vCPUs (Intel Xeon)"}, {"method": "r²SCAN", "program": "our DFT code", "structure_from": "r²SCAN+D4", "calculation": "the dielectric response", "qualified_as": {"refractive index": "of the electrons alone, at long wavelengths; not at the measured wavelength"}, "values": {"electronic permittivity": 2.72, "refractive index": 1.65}, "minus_measured": {"electronic permittivity": 0.05}, "vCPU_hours": 0.073, "longest_run": "Our DFT code, r²SCAN DFPT permittivity and Born charges with their ground state (2 atoms, 128 k-points, 128-point k-mesh for the field's response in a reduced basis): 61 s on 4 vCPUs (Intel Xeon)", "time_is_shared_with": ["r²SCAN+D4"]}, {"method": "r²SCAN with spin–orbit coupling, by independent particles and with the shift to HSE06's gap", "program": "our DFT code", "structure_from": "r²SCAN+rVV10", "calculation": "an absorption spectrum with spin–orbit coupling", "values": {"electronic permittivity": 2.83}, "minus_measured": {"electronic permittivity": 0.16}, "vCPU_hours": 0.48, "longest_run": "Our DFT code, r²SCAN+SOC single point with independent-particle optics (2 atoms, 256 k-points, 55,296-point k-mesh for the optics, 28 empty bands): 87 s on 16 vCPUs (AMD EPYC)", "time_is_shared_with": ["r²SCAN with spin–orbit coupling, by independent particles and with the shift to HSE06's gap, at 589 nm", "r²SCAN with spin–orbit coupling, by independent particles and with the shift to HSE06's gap, at long wavelengths"]}, {"method": "r²SCAN with spin–orbit coupling, by independent particles and with the shift to HSE06's gap, at 589 nm", "program": "our DFT code", "structure_from": "r²SCAN+rVV10", "calculation": "an absorption spectrum with spin–orbit coupling", "values": {"refractive index": 1.7}, "minus_measured": {"refractive index": 0.06}, "vCPU_hours": 0.48, "longest_run": "Our DFT code, r²SCAN+SOC single point with independent-particle optics (2 atoms, 256 k-points, 55,296-point k-mesh for the optics, 28 empty bands): 87 s on 16 vCPUs (AMD EPYC)", "time_is_shared_with": ["r²SCAN with spin–orbit coupling, by independent particles and with the shift to HSE06's gap", "r²SCAN with spin–orbit coupling, by independent particles and with the shift to HSE06's gap, at long wavelengths"]}, {"method": "r²SCAN with spin–orbit coupling, by independent particles and with the shift to HSE06's gap, at long wavelengths", "program": "our DFT code", "structure_from": "r²SCAN+rVV10", "calculation": "an absorption spectrum with spin–orbit coupling", "qualified_as": {"refractive index": "not at the measured wavelength"}, "values": {"refractive index": 1.68}, "vCPU_hours": 0.48, "longest_run": "Our DFT code, r²SCAN+SOC single point with independent-particle optics (2 atoms, 256 k-points, 55,296-point k-mesh for the optics, 28 empty bands): 87 s on 16 vCPUs (AMD EPYC)", "time_is_shared_with": ["r²SCAN with spin–orbit coupling, by independent particles and with the shift to HSE06's gap", "r²SCAN with spin–orbit coupling, by independent particles and with the shift to HSE06's gap, at 589 nm"]}, {"method": "r²SCAN+D3", "program": "our DFT code", "structure_from": "r²SCAN+D3", "calculation": "the dielectric response", "qualified_as": {"refractive index": "of the electrons alone, at long wavelengths; not at the measured wavelength"}, "values": {"static permittivity": 6.98, "electronic permittivity": 2.74, "refractive index": 1.66}, "minus_measured": {"static permittivity": 0.3, "electronic permittivity": 0.07}, "vCPU_hours": 0.053, "longest_run": "Our DFT code, r²SCAN+D3 DFPT Γ-point phonons, permittivity and Born charges with their ground state (2 atoms, 128 k-points, 128-point k-mesh for the field's response in a reduced basis): 48 s on 4 vCPUs (Intel Xeon)"}, {"method": "r²SCAN+D4", "program": "our DFT code", "structure_from": "r²SCAN+D4", "calculation": "the dielectric response", "values": {"static permittivity": 7.17}, "minus_measured": {"static permittivity": 0.49}, "vCPU_hours": 0.073, "longest_run": "Our DFT code, r²SCAN DFPT permittivity and Born charges with their ground state (2 atoms, 128 k-points, 128-point k-mesh for the field's response in a reduced basis): 61 s on 4 vCPUs (Intel Xeon)", "time_is_shared_with": ["r²SCAN"]}, {"method": "r²SCAN+rVV10", "program": "our DFT code", "structure_from": "r²SCAN+rVV10", "calculation": "the dielectric response", "values": {"static permittivity": 6.66}, "minus_measured": {"static permittivity": -0.02}, "vCPU_hours": 0.071, "longest_run": "Our DFT code, r²SCAN DFPT permittivity and Born charges with their ground state (2 atoms, 128 k-points, 128-point k-mesh for the field's response in a reduced basis): 45 s on 4 vCPUs (Intel Xeon)", "time_is_shared_with": ["r²SCAN"]}, {"method": "r²SCAN+rVV10", "program": "VASP 6.6.1", "structure_from": "r²SCAN+rVV10", "calculation": "the dielectric response", "qualified_as": {"refractive index": "of the electrons alone, at long wavelengths; not at the measured wavelength"}, "notes": ["VASP calculated the response to a field from finite fields, and the vibrations at Γ from displacements in r²SCAN+rVV10, for the crystal as our DFT code relaxed it."], "values": {"static permittivity": 6.59, "electronic permittivity": 2.79, "refractive index": 1.67}, "minus_measured": {"static permittivity": -0.09, "electronic permittivity": 0.12}}, {"method": "r²SCAN+rVV10 with independent particles and r²SCAN+rVV10's gap", "program": "our DFT code", "structure_from": "r²SCAN+rVV10", "calculation": "an absorption spectrum", "values": {"electronic permittivity": 2.99}, "minus_measured": {"electronic permittivity": 0.32}, "vCPU_hours": 0.029, "longest_run": "Our DFT code, r²SCAN+rVV10 single point with independent-particle optics (2 atoms, 256 k-points, 14 empty bands): 22 s on 4 vCPUs (Intel Xeon)", "time_is_shared_with": ["r²SCAN+rVV10 with independent particles and r²SCAN+rVV10's gap, at 589 nm", "r²SCAN+rVV10 with independent particles and r²SCAN+rVV10's gap, at long wavelengths"]}, {"method": "r²SCAN+rVV10 with independent particles and r²SCAN+rVV10's gap, at 589 nm", "program": "our DFT code", "structure_from": "r²SCAN+rVV10", "calculation": "an absorption spectrum", "values": {"refractive index": 1.75}, "minus_measured": {"refractive index": 0.11}, "vCPU_hours": 0.029, "longest_run": "Our DFT code, r²SCAN+rVV10 single point with independent-particle optics (2 atoms, 256 k-points, 14 empty bands): 22 s on 4 vCPUs (Intel Xeon)", "time_is_shared_with": ["r²SCAN+rVV10 with independent particles and r²SCAN+rVV10's gap", "r²SCAN+rVV10 with independent particles and r²SCAN+rVV10's gap, at long wavelengths"]}, {"method": "r²SCAN+rVV10 with independent particles and r²SCAN+rVV10's gap, at long wavelengths", "program": "our DFT code", "structure_from": "r²SCAN+rVV10", "calculation": "an absorption spectrum", "qualified_as": {"refractive index": "not at the measured wavelength"}, "values": {"refractive index": 1.73}, "vCPU_hours": 0.029, "longest_run": "Our DFT code, r²SCAN+rVV10 single point with independent-particle optics (2 atoms, 256 k-points, 14 empty bands): 22 s on 4 vCPUs (Intel Xeon)", "time_is_shared_with": ["r²SCAN+rVV10 with independent particles and r²SCAN+rVV10's gap", "r²SCAN+rVV10 with independent particles and r²SCAN+rVV10's gap, at 589 nm"]}], "hybrid functionals": [{"method": "B3LYP", "program": "our DFT code", "structure_from": "B3LYP", "calculation": "the dielectric response", "qualified_as": {"refractive index": "of the electrons alone, at long wavelengths; not at the measured wavelength"}, "values": {"static permittivity": 10.4, "electronic permittivity": 2.53, "refractive index": 1.59}, "minus_measured": {"static permittivity": 3.7, "electronic permittivity": -0.14}, "vCPU_hours": 0.24, "longest_run": "Our DFT code, B3LYP DFPT Γ-point phonons with their ground state (2 atoms, 108 k-points): 19 s on 16 vCPUs (Intel Xeon)"}, {"method": "HSE06", "program": "our DFT code", "structure_from": "HSE06", "calculation": "the dielectric response", "qualified_as": {"refractive index": "of the electrons alone, at long wavelengths; not at the measured wavelength"}, "values": {"static permittivity": 9.09, "electronic permittivity": 2.63, "refractive index": 1.62}, "minus_measured": {"static permittivity": 2.41, "electronic permittivity": -0.04}, "vCPU_hours": 0.33, "longest_run": "Our DFT code, HSE06 DFPT Γ-point phonons with their ground state (2 atoms, 128 k-points): 38 s on 16 vCPUs (Intel Xeon)"}, {"method": "HSE06", "program": "our DFT code", "structure_from": "r²SCAN+rVV10", "calculation": "the electrons' response", "qualified_as": {"electronic permittivity": "on the structure from r²SCAN+rVV10", "refractive index": "on the structure from r²SCAN+rVV10, of the electrons alone, at long wavelengths; not at the measured wavelength"}, "values": {"electronic permittivity": 2.74, "refractive index": 1.66}, "minus_measured": {"electronic permittivity": 0.07}, "vCPU_hours": 0.16, "longest_run": "Our DFT code, HSE06 DFPT permittivity and Born charges with their ground state (2 atoms, 32 k-points, 32-point k-mesh for the field's response in a reduced basis, 3×3×3 k-mesh for the exact exchange in that response): 29 s on 16 vCPUs (Intel Xeon)"}, {"method": "HSE06+D3", "program": "our DFT code", "structure_from": "HSE06+D3", "calculation": "the dielectric response", "qualified_as": {"refractive index": "of the electrons alone, at long wavelengths; not at the measured wavelength"}, "values": {"static permittivity": 7.2, "electronic permittivity": 2.76, "refractive index": 1.66}, "minus_measured": {"static permittivity": 0.52, "electronic permittivity": 0.09}, "vCPU_hours": 0.22, "longest_run": "Our DFT code, HSE06+D3 DFPT Γ-point phonons with their ground state (2 atoms, 128 k-points): 25 s on 16 vCPUs (Intel Xeon)"}, {"method": "HSEsol", "program": "our DFT code", "structure_from": "HSEsol", "calculation": "the dielectric response", "qualified_as": {"refractive index": "of the electrons alone, at long wavelengths; not at the measured wavelength"}, "values": {"static permittivity": 7.88, "electronic permittivity": 2.79, "refractive index": 1.67}, "minus_measured": {"static permittivity": 1.2, "electronic permittivity": 0.12}, "vCPU_hours": 0.53, "longest_run": "Our DFT code, HSEsol DFPT permittivity and Born charges with their ground state (2 atoms, 32 k-points, 32-point k-mesh for the field's response in a reduced basis, 3×3×3 k-mesh for the exact exchange in that response): 85 s on 16 vCPUs (Intel Xeon)"}, {"method": "PBE0", "program": "our DFT code", "structure_from": "PBE0", "calculation": "the dielectric response", "qualified_as": {"refractive index": "of the electrons alone, at long wavelengths; not at the measured wavelength"}, "values": {"static permittivity": 8.96, "electronic permittivity": 2.63, "refractive index": 1.62}, "minus_measured": {"static permittivity": 2.28, "electronic permittivity": -0.04}, "vCPU_hours": 0.2, "longest_run": "Our DFT code, PBE0 DFPT permittivity and Born charges with their ground state (2 atoms, 128 k-points): 17 s on 16 vCPUs (Intel Xeon)"}, {"method": "r²SCAN+rVV10 with independent particles and HSE06's gap", "program": "our DFT code", "structure_from": "r²SCAN+rVV10", "calculation": "an absorption spectrum", "values": {"electronic permittivity": 2.84}, "minus_measured": {"electronic permittivity": 0.17}, "vCPU_hours": 0.041, "longest_run": "Our DFT code, r²SCAN+rVV10 single point with independent-particle optics (2 atoms, 256 k-points, 14 empty bands): 9 s on 4 vCPUs (Intel Xeon)", "time_is_shared_with": ["r²SCAN+rVV10 with independent particles and HSE06's gap, at 589 nm", "r²SCAN+rVV10 with independent particles and HSE06's gap, at long wavelengths"]}, {"method": "r²SCAN+rVV10 with independent particles and HSE06's gap, at 589 nm", "program": "our DFT code", "structure_from": "r²SCAN+rVV10", "calculation": "an absorption spectrum", "values": {"refractive index": 1.71}, "minus_measured": {"refractive index": 0.07}, "vCPU_hours": 0.041, "longest_run": "Our DFT code, r²SCAN+rVV10 single point with independent-particle optics (2 atoms, 256 k-points, 14 empty bands): 9 s on 4 vCPUs (Intel Xeon)", "time_is_shared_with": ["r²SCAN+rVV10 with independent particles and HSE06's gap", "r²SCAN+rVV10 with independent particles and HSE06's gap, at long wavelengths"]}, {"method": "r²SCAN+rVV10 with independent particles and HSE06's gap, at long wavelengths", "program": "our DFT code", "structure_from": "r²SCAN+rVV10", "calculation": "an absorption spectrum", "qualified_as": {"refractive index": "not at the measured wavelength"}, "values": {"refractive index": 1.69}, "vCPU_hours": 0.041, "longest_run": "Our DFT code, r²SCAN+rVV10 single point with independent-particle optics (2 atoms, 256 k-points, 14 empty bands): 9 s on 4 vCPUs (Intel Xeon)", "time_is_shared_with": ["r²SCAN+rVV10 with independent particles and HSE06's gap", "r²SCAN+rVV10 with independent particles and HSE06's gap, at 589 nm"]}, {"method": "r²SCAN0", "program": "our DFT code", "structure_from": "r²SCAN0", "calculation": "the dielectric response", "qualified_as": {"refractive index": "of the electrons alone, at long wavelengths; not at the measured wavelength"}, "values": {"static permittivity": 7.19, "electronic permittivity": 2.63, "refractive index": 1.62}, "minus_measured": {"static permittivity": 0.51, "electronic permittivity": -0.04}, "vCPU_hours": 0.28, "longest_run": "Our DFT code, r²SCAN0 DFPT permittivity and Born charges with their ground state (2 atoms, 128 k-points): 28 s on 16 vCPUs (Intel Xeon)"}, {"method": "r²SCANh", "program": "our DFT code", "structure_from": "r²SCANh", "calculation": "the dielectric response", "qualified_as": {"refractive index": "of the electrons alone, at long wavelengths; not at the measured wavelength"}, "values": {"static permittivity": 7.32, "electronic permittivity": 2.67, "refractive index": 1.63}, "minus_measured": {"static permittivity": 0.64, "electronic permittivity": 0.0}, "vCPU_hours": 0.19, "longest_run": "Our DFT code, r²SCANh DFPT Γ-point phonons with their ground state (2 atoms, 128 k-points): 18 s on 16 vCPUs (Intel Xeon)"}], "GW and the Bethe–Salpeter equation": [{"method": "r²SCAN+rVV10 with independent particles and G₀W₀'s gap", "program": "our DFT code", "structure_from": "r²SCAN+rVV10", "calculation": "an absorption spectrum", "values": {"electronic permittivity": 2.61}, "minus_measured": {"electronic permittivity": -0.06}, "vCPU_hours": 1.9, "longest_run": "Our DFT code, G₀W₀@r²SCAN quasiparticle energies with their ground state (2 atoms, 2×2×2 k-mesh, 1,246 bands, 400 eV screening cutoff): 7.4 min on 4 vCPUs (Intel Xeon)", "time_is_shared_with": ["r²SCAN+rVV10 with independent particles and G₀W₀'s gap, at 589 nm", "r²SCAN+rVV10 with independent particles and G₀W₀'s gap, at long wavelengths"]}, {"method": "r²SCAN+rVV10 with independent particles and G₀W₀'s gap, at 589 nm", "program": "our DFT code", "structure_from": "r²SCAN+rVV10", "calculation": "an absorption spectrum", "notes": ["A shift to G₀W₀'s gap, with no excitons to draw the absorption back down, tends to make the index and its dispersion too low, most where the gap is wide."], "values": {"refractive index": 1.63}, "minus_measured": {"refractive index": -0.01}, "vCPU_hours": 1.9, "longest_run": "Our DFT code, G₀W₀@r²SCAN quasiparticle energies with their ground state (2 atoms, 2×2×2 k-mesh, 1,246 bands, 400 eV screening cutoff): 7.4 min on 4 vCPUs (Intel Xeon)", "time_is_shared_with": ["r²SCAN+rVV10 with independent particles and G₀W₀'s gap", "r²SCAN+rVV10 with independent particles and G₀W₀'s gap, at long wavelengths"]}, {"method": "r²SCAN+rVV10 with independent particles and G₀W₀'s gap, at long wavelengths", "program": "our DFT code", "structure_from": "r²SCAN+rVV10", "calculation": "an absorption spectrum", "qualified_as": {"refractive index": "not at the measured wavelength"}, "notes": ["A shift to G₀W₀'s gap, with no excitons to draw the absorption back down, tends to make the index and its dispersion too low, most where the gap is wide."], "values": {"refractive index": 1.61}, "vCPU_hours": 1.9, "longest_run": "Our DFT code, G₀W₀@r²SCAN quasiparticle energies with their ground state (2 atoms, 2×2×2 k-mesh, 1,246 bands, 400 eV screening cutoff): 7.4 min on 4 vCPUs (Intel Xeon)", "time_is_shared_with": ["r²SCAN+rVV10 with independent particles and G₀W₀'s gap", "r²SCAN+rVV10 with independent particles and G₀W₀'s gap, at 589 nm"]}]}}